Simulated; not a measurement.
{"formula": "Cr2GeC", "space_group": "P6_3/mmc", "property": "sound and Debye temperature", "units": {"Debye temperature": "K"}, "notes": ["The starting structure is a calculated one from the Materials Project, with 8 atoms in the primitive cell.", "Each ground state has the lowest of a few collinear magnetic orders, which needn't be the real crystal's.", "A method without structure_from relaxed the crystal itself. Its time sums all of its runs on this crystal, with any search of magnetic orders. A method with structure_from starts from that ground state, whose runs its time leaves out, and so does one with relaxed_again_from, which then relaxes the crystal by its own method. Runs on elements and free atoms, which many crystals share, are mostly left out too. Machines differ, so like runs' times can differ severalfold. K-points are counted before symmetry."], "notes_on_several_methods": [{"methods": "all", "note": "Those differ slightly, which adds to the error of any difference between the runs, and can by itself fail a check."}], "caution": "Some of these results are doubtful; see the notes after them.", "measured": [{"quantity": "Debye temperature", "value": 460, "conditions": "from the low-temperature heat capacity, on a polycrystal", "source": "Piwowar et al., Bulletin of the American Physical Society, 2009"}], "calculated": {"hybrid functionals": [{"method": "B3LYP, from the polycrystal's moduli", "program": "dft", "structure_from": "B3LYP", "calculation": "small strains in a hybrid", "magnetic_order_of_its_ground_state": "antiferromagnetic", "notes": ["With unscreened exchange a metal's shear constants may be further off."], "values": {"Debye temperature": 523}, "minus_measured": {"Debye temperature": 63}, "vCPU_hours": 17, "longest_run": "r²SCAN relaxation in a fixed cell for the elastic constants (8 atoms, 2,904 k-points, spin-polarised, 5 steps): 6.7 min on 16 vCPUs (AMD EPYC)", "notes_on_the_results": {"notes": ["The DFT code strained the relaxed crystal in B3LYP. Its largest moment is 2.34 μB. Its stresses are corrected for a coarse k-mesh by runs of r²SCAN.", "With 243 k-points on the coarse mesh in place of 128, the bulk and shear moduli are 141 and 86.1 GPa, and single strains' stiffnesses move by up to 8%."]}}, {"method": "HSE06+D3, from the polycrystal's moduli", "program": "dft", "structure_from": "HSE06+D3", "calculation": "small strains in HSE06", "magnetic_order_of_its_ground_state": "antiferromagnetic", "values": {"Debye temperature": 574}, "minus_measured": {"Debye temperature": 114}, "vCPU_hours": 24, "longest_run": "r²SCAN+rVV10 relaxation in a fixed cell for the elastic constants (8 atoms, 3,174 k-points, spin-polarised, 5 steps): 18 min on 16 vCPUs (AMD EPYC)", "notes_on_the_results": {"notes": ["The DFT code strained the relaxed crystal in HSE06+D3. Its largest moment is 2.30 μB. Its stresses are corrected for a coarse k-mesh by runs of r²SCAN+rVV10.", "With 300 k-points on the coarse mesh in place of 162, the bulk and shear moduli are 138 and 106 GPa, and single strains' stiffnesses move by up to 4%."]}}, {"method": "HSE06, from the polycrystal's moduli", "program": "dft", "structure_from": "HSE06", "calculation": "small strains in HSE06", "magnetic_order_of_its_ground_state": "antiferromagnetic", "values": {"Debye temperature": 564}, "minus_measured": {"Debye temperature": 104}, "vCPU_hours": 14, "longest_run": "r²SCAN relaxation in a fixed cell for the elastic constants (8 atoms, 2,904 k-points, spin-polarised, 4 steps): 9.2 min on 16 vCPUs (Intel Xeon)", "notes_on_the_results": {"notes": ["The DFT code strained the relaxed crystal in HSE06. Its largest moment is 2.37 μB. Its stresses are corrected for a coarse k-mesh by runs of r²SCAN.", "With 243 k-points on the coarse mesh in place of 128, the bulk and shear moduli are 161 and 100 GPa, and single strains' stiffnesses move by up to 5%."]}}, {"method": "HSEsol, from the polycrystal's moduli", "program": "dft", "structure_from": "HSEsol", "calculation": "small strains in a hybrid", "magnetic_order_of_its_ground_state": "antiferromagnetic", "values": {"Debye temperature": 567}, "minus_measured": {"Debye temperature": 107}, "vCPU_hours": 22, "longest_run": "r²SCAN relaxation in a fixed cell for the elastic constants (8 atoms, 2,904 k-points, spin-polarised, 4 steps): 27 min on 16 vCPUs (Intel Xeon)", "notes_on_the_results": {"notes": ["The DFT code strained the relaxed crystal in HSEsol. Its largest moment is 2.28 μB. Its stresses are corrected for a coarse k-mesh by runs of r²SCAN.", "With 243 k-points on the coarse mesh in place of 128, the bulk and shear moduli are 155 and 101 GPa, and single strains' stiffnesses move by up to 5%."]}}, {"method": "r²SCAN0, from the polycrystal's moduli", "program": "dft", "structure_from": "r²SCAN0", "calculation": "small strains in a hybrid", "magnetic_order_of_its_ground_state": "antiferromagnetic", "notes": ["With unscreened exchange a metal's shear constants may be further off."], "values": {"Debye temperature": 574}, "minus_measured": {"Debye temperature": 114}, "vCPU_hours": 18, "longest_run": "r²SCAN0 relaxation in a fixed cell for the elastic constants (8 atoms, 128 k-points, spin-polarised, 6 steps): 10 min on 16 vCPUs (Intel Xeon)", "notes_on_the_results": {"notes": ["The DFT code strained the relaxed crystal in r²SCAN0. Its largest moment is 2.51 μB. Its stresses are corrected for a coarse k-mesh by runs of r²SCAN.", "With 243 k-points on the coarse mesh in place of 128, the bulk and shear moduli are 164 and 104 GPa, and single strains' stiffnesses move by up to 9%."]}}, {"method": "r²SCANh, from the polycrystal's moduli", "program": "dft", "structure_from": "r²SCANh", "calculation": "small strains in a hybrid", "magnetic_order_of_its_ground_state": "antiferromagnetic", "notes": ["With unscreened exchange a metal's shear constants may be further off."], "values": {"Debye temperature": 563}, "minus_measured": {"Debye temperature": 103}, "vCPU_hours": 15, "longest_run": "r²SCAN relaxation in a fixed cell for the elastic constants (8 atoms, 2,904 k-points, spin-polarised, 4 steps): 7.2 min on 16 vCPUs (AMD EPYC)", "notes_on_the_results": {"notes": ["The DFT code strained the relaxed crystal in r²SCANh. Its largest moment is 2.27 μB. Its stresses are corrected for a coarse k-mesh by runs of r²SCAN.", "With 243 k-points on the coarse mesh in place of 128, the bulk and shear moduli are 158 and 95.9 GPa, and single strains' stiffnesses move by up to 8%."]}}]}, "without_a_value": [{"methods": ["small strains in a hybrid, on PBE0"], "why": "It ran, and gave no value of this that we count. Its report says: There are no reliable elastic constants in PBE0. A strained cell lies 1.4 meV per atom higher than it would if its stress were linear in the strain, so the stresses give no reliable elastic constants. That can happen where a strain lets an open shell's orbitals or spins settle into another state, or where the crystal is near an instability."}], "notes_on_the_results": {"notes_on_several_methods": [{"methods": "all", "note": "r²SCAN has next to no gap there, so that correction is rough."}]}}